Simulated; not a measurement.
{"formula": "Cs2CrO4", "space_group": "Pnma", "property": "cell", "units": {"volume": "Å³ per atom", "a": "Å", "b": "Å", "c": "Å"}, "notes": ["The measured volume is a single paper's, mostly at room temperature, and other papers' can differ from it by 1 or 2%.", "A calculated cell leaves out zero-point and thermal expansion, unless its method names them.", "The starting structure is a measured one from the Crystallography Open Database, with 28 atoms in the primitive cell.", "The ground states with a U are in PBE+U (U = 2.8 eV on Cr).", "A method without structure_from relaxed the crystal itself. Its time sums all of its runs on this crystal, with any search of magnetic orders. A method with structure_from starts from that ground state, whose runs its time leaves out, and so does one with relaxed_again_from, which then relaxes the crystal by its own method. Runs on elements and free atoms, which many crystals share, are mostly left out too. Machines differ, so like runs' times can differ severalfold. K-points are counted before symmetry."], "measured": [{"quantity": "volume", "value": 20.71, "conditions": "at an unlisted temperature", "source": "Miller, Zeitschrift für Kristallographie, 1938; COD 1010443", "remark": "Cells that old were often given in kX units, and so may be 0.2% too short."}, {"quantity": "a", "value": 8.363, "conditions": "at an unlisted temperature", "source": "Miller, Zeitschrift für Kristallographie, 1938; COD 1010443"}, {"quantity": "b", "value": 6.226, "conditions": "at an unlisted temperature", "source": "Miller, Zeitschrift für Kristallographie, 1938; COD 1010443"}, {"quantity": "c", "value": 11.135, "conditions": "at an unlisted temperature", "source": "Miller, Zeitschrift für Kristallographie, 1938; COD 1010443"}], "calculated": {"learned potentials": [{"method": "PET-OMATPES (a learned potential that was trained on r²SCAN), at its own relaxed structure and not DFT's", "program": "UPET 0.3.1; MACE 0.3.16; ASE 3.30", "calculation": "a look by learned potentials", "values": {"volume": 21.27}, "minus_measured": {"volume": 0.56}, "vCPU_hours": 0.82, "longest_run": "The learned potentials MACE-MPA-0, PET-MAD, PET-OMat and PET-OMATPES, relaxation in each (22 atoms): 89 s on 4 vCPUs (AMD EPYC)"}], "the local density approximation": [{"method": "LDA", "program": "our DFT code", "values": {"volume": 19.23, "a": 8.192, "b": 6.063, "c": 10.842}, "minus_measured": {"volume": -1.48, "a": -0.171, "b": -0.163, "c": -0.293}, "volume_above_measured_percent": -7.1, "vCPU_hours": 0.4, "longest_run": "Our DFT code, LDA relaxation (28 atoms, 16 k-points, 7 steps): 72 s on 4 vCPUs (AMD EPYC)"}], "GGAs": [{"method": "AM05", "program": "VASP 6.6.1", "values": {"volume": 21.81, "a": 8.511, "b": 6.332, "c": 11.332}, "minus_measured": {"volume": 1.1, "a": 0.148, "b": 0.106, "c": 0.197}, "volume_above_measured_percent": 5.3}, {"method": "BLYP", "program": "our DFT code", "values": {"volume": 23.93, "a": 8.707, "b": 6.573, "c": 11.705}, "minus_measured": {"volume": 3.22, "a": 0.344, "b": 0.347, "c": 0.57}, "volume_above_measured_percent": 15.6, "vCPU_hours": 0.44, "longest_run": "Our DFT code, BLYP relaxation (28 atoms, 18 k-points, 8 steps): 85 s on 4 vCPUs (AMD EPYC)"}, {"method": "PBE", "program": "VASP 6.6.1", "values": {"volume": 22.56, "a": 8.591, "b": 6.417, "c": 11.456}, "minus_measured": {"volume": 1.85, "a": 0.228, "b": 0.191, "c": 0.321}, "volume_above_measured_percent": 8.9}, {"method": "PBE", "program": "our DFT code", "values": {"volume": 22.56, "a": 8.581, "b": 6.419, "c": 11.468}, "minus_measured": {"volume": 1.85, "a": 0.218, "b": 0.193, "c": 0.333}, "volume_above_measured_percent": 9.0, "vCPU_hours": 0.42, "longest_run": "Our DFT code, PBE relaxation (28 atoms, 18 k-points, 6 steps): 65 s on 4 vCPUs (AMD EPYC)"}, {"method": "PBEsol", "program": "our DFT code", "values": {"volume": 20.71, "a": 8.379, "b": 6.216, "c": 11.132}, "minus_measured": {"volume": 0.0, "a": 0.016, "b": -0.01, "c": -0.003}, "volume_above_measured_percent": 0.0, "vCPU_hours": 0.42, "longest_run": "Our DFT code, PBEsol single point (28 atoms, 18 k-points, spin-polarised): 60 s on 4 vCPUs (AMD EPYC)"}, {"method": "PBEsol", "program": "VASP 6.6.1", "values": {"volume": 20.69, "a": 8.379, "b": 6.218, "c": 11.121}, "minus_measured": {"volume": -0.02, "a": 0.016, "b": -0.008, "c": -0.014}, "volume_above_measured_percent": -0.1}, {"method": "revPBE", "program": "our DFT code", "values": {"volume": 24.63, "a": 8.824, "b": 6.583, "c": 11.874}, "minus_measured": {"volume": 3.92, "a": 0.461, "b": 0.357, "c": 0.739}, "volume_above_measured_percent": 19.0, "vCPU_hours": 0.43, "longest_run": "Our DFT code, revPBE relaxation (28 atoms, 18 k-points, 7 steps): 79 s on 4 vCPUs (AMD EPYC)"}, {"method": "RPBE", "program": "our DFT code", "values": {"volume": 25.13, "a": 8.878, "b": 6.632, "c": 11.948}, "minus_measured": {"volume": 4.42, "a": 0.515, "b": 0.406, "c": 0.813}, "volume_above_measured_percent": 21.3, "vCPU_hours": 0.77, "longest_run": "Our DFT code, RPBE relaxation (28 atoms, 18 k-points, 8 steps): 87 s on 4 vCPUs (AMD EPYC)"}], "GGAs with dispersion forces": [{"method": "BEEF-vdW", "program": "VASP 6.6.1", "values": {"volume": 23.37, "a": 8.686, "b": 6.504, "c": 11.582}, "minus_measured": {"volume": 2.66, "a": 0.323, "b": 0.278, "c": 0.447}, "volume_above_measured_percent": 12.9}, {"method": "optB86b-vdW", "program": "VASP 6.6.1", "values": {"volume": 20.87, "a": 8.404, "b": 6.253, "c": 11.122}, "minus_measured": {"volume": 0.16, "a": 0.041, "b": 0.027, "c": -0.013}, "volume_above_measured_percent": 0.8}, {"method": "optB88-vdW", "program": "VASP 6.6.1", "values": {"volume": 21.03, "a": 8.405, "b": 6.279, "c": 11.155}, "minus_measured": {"volume": 0.32, "a": 0.042, "b": 0.053, "c": 0.02}, "volume_above_measured_percent": 1.5}, {"method": "PBE+D3", "program": "our DFT code", "values": {"volume": 21.58, "a": 8.466, "b": 6.326, "c": 11.28}, "minus_measured": {"volume": 0.87, "a": 0.103, "b": 0.1, "c": 0.145}, "volume_above_measured_percent": 4.2, "vCPU_hours": 0.4, "longest_run": "Our DFT code, PBE+D3 single point (28 atoms, 16 k-points, spin-polarised): 64 s on 4 vCPUs (AMD EPYC)"}, {"method": "rev-vdW-DF2", "program": "VASP 6.6.1", "values": {"volume": 21.01, "a": 8.398, "b": 6.275, "c": 11.162}, "minus_measured": {"volume": 0.3, "a": 0.035, "b": 0.049, "c": 0.027}, "volume_above_measured_percent": 1.4}, {"method": "revPBE+D3", "program": "our DFT code", "values": {"volume": 22.52, "a": 8.58, "b": 6.423, "c": 11.444}, "minus_measured": {"volume": 1.81, "a": 0.217, "b": 0.197, "c": 0.309}, "volume_above_measured_percent": 8.8, "vCPU_hours": 0.41, "longest_run": "Our DFT code, revPBE+D3 single point (28 atoms, 16 k-points, spin-polarised): 66 s on 4 vCPUs (AMD EPYC)"}, {"method": "rVV10", "program": "VASP 6.6.1", "values": {"volume": 21.01, "a": 8.39, "b": 6.281, "c": 11.163}, "minus_measured": {"volume": 0.3, "a": 0.027, "b": 0.055, "c": 0.028}, "volume_above_measured_percent": 1.5}, {"method": "vdW-DF-cx", "program": "VASP 6.6.1", "values": {"volume": 20.89, "a": 8.416, "b": 6.246, "c": 11.128}, "minus_measured": {"volume": 0.18, "a": 0.053, "b": 0.02, "c": -0.007}, "volume_above_measured_percent": 0.9}, {"method": "vdW-DF2", "program": "VASP 6.6.1", "values": {"volume": 22.61, "a": 8.567, "b": 6.454, "c": 11.45}, "minus_measured": {"volume": 1.9, "a": 0.204, "b": 0.228, "c": 0.315}, "volume_above_measured_percent": 9.2}, {"method": "vdW-DF3-opt2", "program": "VASP 6.6.1", "values": {"volume": 20.71, "a": 8.372, "b": 6.24, "c": 11.1}, "minus_measured": {"volume": 0.0, "a": 0.009, "b": 0.014, "c": -0.035}, "volume_above_measured_percent": 0.0}], "meta-GGAs": [{"method": "LAK", "program": "VASP 6.6.1", "values": {"volume": 21.29, "a": 8.423, "b": 6.298, "c": 11.239}, "minus_measured": {"volume": 0.58, "a": 0.06, "b": 0.072, "c": 0.104}, "volume_above_measured_percent": 2.8}, {"method": "MS2", "program": "VASP 6.6.1", "values": {"volume": 21.4, "a": 8.469, "b": 6.296, "c": 11.24}, "minus_measured": {"volume": 0.69, "a": 0.106, "b": 0.07, "c": 0.105}, "volume_above_measured_percent": 3.4}, {"method": "revTPSS", "program": "VASP 6.6.1", "values": {"volume": 21.8, "a": 8.526, "b": 6.328, "c": 11.312}, "minus_measured": {"volume": 1.09, "a": 0.163, "b": 0.102, "c": 0.177}, "volume_above_measured_percent": 5.3}, {"method": "r²SCAN", "program": "our DFT code", "values": {"volume": 21.31, "a": 8.452, "b": 6.295, "c": 11.216}, "minus_measured": {"volume": 0.6, "a": 0.089, "b": 0.069, "c": 0.081}, "volume_above_measured_percent": 2.9, "vCPU_hours": 0.42, "longest_run": "Our DFT code, r²SCAN single point (28 atoms, 16 k-points, spin-polarised): 80 s on 4 vCPUs (AMD EPYC)"}, {"method": "r²SCAN", "program": "VASP 6.6.1", "values": {"volume": 21.29, "a": 8.453, "b": 6.295, "c": 11.204}, "minus_measured": {"volume": 0.58, "a": 0.09, "b": 0.069, "c": 0.069}, "volume_above_measured_percent": 2.8}, {"method": "r²SCAN", "program": "ABINIT 10.8.3", "values": {"volume": 21.4, "a": 8.471, "b": 6.309, "c": 11.211}, "minus_measured": {"volume": 0.69, "a": 0.108, "b": 0.083, "c": 0.076}, "volume_above_measured_percent": 3.3}, {"method": "r²SCAN+D3", "program": "our DFT code", "values": {"volume": 20.89, "a": 8.398, "b": 6.256, "c": 11.134}, "minus_measured": {"volume": 0.18, "a": 0.035, "b": 0.03, "c": -0.001}, "volume_above_measured_percent": 0.9, "vCPU_hours": 0.84, "longest_run": "Our DFT code, r²SCAN+D3 relaxation (28 atoms, 12 k-points, 5 steps): 1.8 min on 16 vCPUs (Intel Xeon)"}, {"method": "r²SCAN+D4", "program": "our DFT code", "values": {"volume": 21.03, "a": 8.413, "b": 6.268, "c": 11.165}, "minus_measured": {"volume": 0.32, "a": 0.05, "b": 0.042, "c": 0.03}, "volume_above_measured_percent": 1.6, "vCPU_hours": 0.48, "longest_run": "Our DFT code, r²SCAN+D4 single point (28 atoms, 16 k-points, spin-polarised): 79 s on 4 vCPUs (AMD EPYC)"}, {"method": "r²SCAN+rVV10", "program": "our DFT code", "values": {"volume": 20.55, "a": 8.364, "b": 6.218, "c": 11.065}, "minus_measured": {"volume": -0.16, "a": 0.001, "b": -0.008, "c": -0.07}, "volume_above_measured_percent": -0.8, "vCPU_hours": 0.28, "longest_run": "Our DFT code, r²SCAN+rVV10 single point with band energies (28 atoms, 16 k-points, bands at 43 k-points): 10 s on 16 vCPUs (AMD EPYC)"}, {"method": "SCAN", "program": "VASP 6.6.1", "values": {"volume": 21.03, "a": 8.417, "b": 6.269, "c": 11.158}, "minus_measured": {"volume": 0.32, "a": 0.054, "b": 0.043, "c": 0.023}, "volume_above_measured_percent": 1.5}], "functionals with a Hubbard U": [{"method": "PBE+U", "program": "our DFT code", "values": {"volume": 22.58, "a": 8.586, "b": 6.419, "c": 11.472}, "minus_measured": {"volume": 1.87, "a": 0.223, "b": 0.193, "c": 0.337}, "volume_above_measured_percent": 9.1, "vCPU_hours": 0.47, "longest_run": "Our DFT code, PBE+U relaxation (28 atoms, 18 k-points, 6 steps): 75 s on 4 vCPUs (AMD EPYC)"}], "hybrid functionals": [{"method": "B3LYP", "program": "our DFT code", "values": {"volume": 22.93, "a": 8.597, "b": 6.478, "c": 11.532}, "minus_measured": {"volume": 2.22, "a": 0.234, "b": 0.252, "c": 0.397}, "volume_above_measured_percent": 10.8, "vCPU_hours": 2.7, "longest_run": "Our DFT code, B3LYP single point (28 atoms, 8 k-points, spin-polarised): 5.2 min on 16 vCPUs (Intel Xeon)"}, {"method": "HSE06", "program": "our DFT code", "values": {"volume": 21.94, "a": 8.506, "b": 6.358, "c": 11.361}, "minus_measured": {"volume": 1.23, "a": 0.143, "b": 0.132, "c": 0.226}, "volume_above_measured_percent": 6.0, "vCPU_hours": 1.8, "longest_run": "Our DFT code, HSE06 single point (28 atoms, 8 k-points, spin-polarised): 2.5 min on 16 vCPUs (AMD EPYC)"}, {"method": "HSE06+D3", "program": "our DFT code", "values": {"volume": 20.6, "a": 8.343, "b": 6.229, "c": 11.098}, "minus_measured": {"volume": -0.11, "a": -0.02, "b": 0.003, "c": -0.037}, "volume_above_measured_percent": -0.5, "vCPU_hours": 1.8, "longest_run": "Our DFT code, HSE06+D3 single point (28 atoms, 8 k-points, spin-polarised): 3.3 min on 16 vCPUs (AMD EPYC)"}, {"method": "HSEsol", "program": "our DFT code", "values": {"volume": 20.6, "a": 8.352, "b": 6.217, "c": 11.106}, "minus_measured": {"volume": -0.11, "a": -0.011, "b": -0.009, "c": -0.029}, "volume_above_measured_percent": -0.5, "vCPU_hours": 5.7, "longest_run": "Our DFT code, HSEsol single point (28 atoms, 8 k-points, spin-polarised): 11 min on 16 vCPUs (Intel Xeon)"}, {"method": "PBE0", "program": "our DFT code", "values": {"volume": 21.93, "a": 8.513, "b": 6.349, "c": 11.359}, "minus_measured": {"volume": 1.22, "a": 0.15, "b": 0.123, "c": 0.224}, "volume_above_measured_percent": 5.9, "vCPU_hours": 2.4, "longest_run": "Our DFT code, PBE0 single point (28 atoms, 8 k-points, spin-polarised): 3.1 min on 16 vCPUs (AMD EPYC)"}, {"method": "r²SCAN0", "program": "our DFT code", "values": {"volume": 21.11, "a": 8.42, "b": 6.277, "c": 11.182}, "minus_measured": {"volume": 0.4, "a": 0.057, "b": 0.051, "c": 0.047}, "volume_above_measured_percent": 1.9, "vCPU_hours": 11, "longest_run": "Our DFT code, r²SCAN0 single point (28 atoms, 8 k-points, spin-polarised): 37 min on 16 vCPUs (Intel Xeon)"}, {"method": "r²SCANh", "program": "our DFT code", "values": {"volume": 21.21, "a": 8.44, "b": 6.285, "c": 11.197}, "minus_measured": {"volume": 0.5, "a": 0.077, "b": 0.059, "c": 0.062}, "volume_above_measured_percent": 2.4, "vCPU_hours": 1.7, "longest_run": "Our DFT code, r²SCANh single point (28 atoms, 8 k-points, spin-polarised): 2.6 min on 16 vCPUs (AMD EPYC)"}]}, "without_a_value": [{"methods": ["r²SCAN-L in VASP"], "why": "Our set-up doesn't run it."}, {"methods": ["OFR2 in VASP"], "why": "Our set-up doesn't run it."}]}